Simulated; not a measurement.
{"formula": "LaBr3", "space_group": "P6_3/m", "property": "cell", "units": {"volume": "Å³ per atom", "a": "Å", "c": "Å"}, "notes": ["The measured volume is a single paper's, mostly at room temperature, and other papers' can differ from it by 1 or 2%.", "A calculated cell leaves out zero-point and thermal expansion, unless its method names them.", "The starting structure is a measured one from the Crystallography Open Database, with 8 atoms in the primitive cell.", "A method without structure_from relaxed the crystal itself. Its time sums all of its runs on this crystal, with any search of magnetic orders. A method with structure_from starts from that ground state, whose runs its time leaves out, and so does one with relaxed_again_from, which then relaxes the crystal by its own method. Runs on elements and free atoms, which many crystals share, are mostly left out too. Machines differ, so like runs' times can differ severalfold. K-points are counted before symmetry."], "measured": [{"quantity": "volume", "value": 30.99, "conditions": "at an unlisted temperature", "source": "Krämer et al., Zeitschrift für anorganische und allgemeine Chemie 575, 61, 1989; COD 1540318"}, {"quantity": "a", "value": 7.965, "conditions": "at an unlisted temperature", "source": "Krämer et al., Zeitschrift für anorganische und allgemeine Chemie 575, 61, 1989; COD 1540318"}, {"quantity": "c", "value": 4.512, "conditions": "at an unlisted temperature", "source": "Krämer et al., Zeitschrift für anorganische und allgemeine Chemie 575, 61, 1989; COD 1540318"}], "calculated": {"learned potentials": [{"method": "MACE-MPA-0 (a learned potential that was trained on PBE), at its own relaxed structure and not DFT's", "program": "UPET 0.3.1; MACE 0.3.16; ASE 3.30", "calculation": "a look by learned potentials", "values": {"volume": 32.38}, "minus_measured": {"volume": 1.39}, "vCPU_hours": 0.25, "longest_run": "The learned potentials MACE-MPA-0, PET-MAD, PET-OMat and PET-OMATPES, relaxation in each (10 atoms): 45 s on 4 vCPUs (AMD EPYC)", "time_is_shared_with": ["PET-MAD", "PET-OMATPES", "PET-OMat"]}, {"method": "PET-MAD (a learned potential that was trained on r²SCAN), at its own relaxed structure and not DFT's", "program": "UPET 0.3.1; MACE 0.3.16; ASE 3.30", "calculation": "a look by learned potentials", "values": {"volume": 31.54}, "minus_measured": {"volume": 0.55}, "vCPU_hours": 0.25, "longest_run": "The learned potentials MACE-MPA-0, PET-MAD, PET-OMat and PET-OMATPES, relaxation in each (10 atoms): 45 s on 4 vCPUs (AMD EPYC)", "time_is_shared_with": ["PET-OMATPES", "PET-OMat", "MACE-MPA-0"]}, {"method": "PET-OMat (a learned potential that was trained on PBE), at its own relaxed structure and not DFT's", "program": "UPET 0.3.1; MACE 0.3.16; ASE 3.30", "calculation": "a look by learned potentials", "values": {"volume": 32.26}, "minus_measured": {"volume": 1.27}, "vCPU_hours": 0.25, "longest_run": "The learned potentials MACE-MPA-0, PET-MAD, PET-OMat and PET-OMATPES, relaxation in each (10 atoms): 45 s on 4 vCPUs (AMD EPYC)", "time_is_shared_with": ["PET-MAD", "PET-OMATPES", "MACE-MPA-0"]}, {"method": "PET-OMATPES (a learned potential that was trained on r²SCAN), at its own relaxed structure and not DFT's", "program": "UPET 0.3.1; MACE 0.3.16; ASE 3.30", "calculation": "a look by learned potentials", "values": {"volume": 31.72}, "minus_measured": {"volume": 0.73}, "vCPU_hours": 0.25, "longest_run": "The learned potentials MACE-MPA-0, PET-MAD, PET-OMat and PET-OMATPES, relaxation in each (10 atoms): 45 s on 4 vCPUs (AMD EPYC)", "time_is_shared_with": ["PET-MAD", "PET-OMat", "MACE-MPA-0"]}], "the local density approximation": [{"method": "LDA", "program": "our DFT code", "values": {"volume": 29.05, "a": 7.793, "c": 4.418}, "minus_measured": {"volume": -1.94, "a": -0.172, "c": -0.094}, "volume_above_measured_percent": -6.3, "vCPU_hours": 0.05, "longest_run": "Our DFT code, LDA relaxation (8 atoms, 45 k-points, 5 steps): 21 s on 4 vCPUs (Intel Xeon)"}], "GGAs": [{"method": "AM05", "program": "VASP 6.6.1", "values": {"volume": 30.97, "a": 8.012, "c": 4.456}, "minus_measured": {"volume": -0.02, "a": 0.047, "c": -0.056}, "volume_above_measured_percent": -0.1}, {"method": "BLYP", "program": "our DFT code", "values": {"volume": 35.19, "a": 8.504, "c": 4.496}, "minus_measured": {"volume": 4.2, "a": 0.539, "c": -0.016}, "volume_above_measured_percent": 13.6, "vCPU_hours": 0.06, "longest_run": "Our DFT code, BLYP single point (8 atoms, 45 k-points, spin-polarised): 18 s on 4 vCPUs (Intel Xeon)"}, {"method": "PBE", "program": "VASP 6.6.1", "values": {"volume": 32.25, "a": 8.13, "c": 4.507}, "minus_measured": {"volume": 1.26, "a": 0.165, "c": -0.005}, "volume_above_measured_percent": 4.1}, {"method": "PBE", "program": "our DFT code", "values": {"volume": 32.29, "a": 8.143, "c": 4.498}, "minus_measured": {"volume": 1.3, "a": 0.178, "c": -0.014}, "volume_above_measured_percent": 4.2, "vCPU_hours": 0.051, "longest_run": "Our DFT code, PBE single point (8 atoms, 45 k-points, spin-polarised): 19 s on 4 vCPUs (Intel Xeon)"}, {"method": "PBEsol", "program": "our DFT code", "values": {"volume": 30.26, "a": 7.929, "c": 4.447}, "minus_measured": {"volume": -0.73, "a": -0.036, "c": -0.065}, "volume_above_measured_percent": -2.3, "vCPU_hours": 0.061, "longest_run": "Our DFT code, PBEsol single point with band energies (8 atoms, 45 k-points, bands at 57 k-points): 33 s on 4 vCPUs (Intel Xeon)"}, {"method": "PBEsol", "program": "VASP 6.6.1", "values": {"volume": 30.23, "a": 7.923, "c": 4.449}, "minus_measured": {"volume": -0.76, "a": -0.042, "c": -0.063}, "volume_above_measured_percent": -2.4}, {"method": "revPBE", "program": "our DFT code", "values": {"volume": 34.47, "a": 8.479, "c": 4.429}, "minus_measured": {"volume": 3.48, "a": 0.514, "c": -0.083}, "volume_above_measured_percent": 11.2, "vCPU_hours": 0.057, "longest_run": "Our DFT code, revPBE single point (8 atoms, 45 k-points, spin-polarised): 18 s on 4 vCPUs (Intel Xeon)"}, {"method": "RPBE", "program": "our DFT code", "caution": "Some of these results are doubtful; see the notes after them.", "values": {"volume": 63.52}, "minus_measured": {"volume": 32.53}, "volume_above_measured_percent": 105.0, "vCPU_hours": 0.11, "longest_run": "Our DFT code, RPBE single point with band energies (8 atoms, 24 k-points, bands at 38 k-points): 32 s on 4 vCPUs (Intel Xeon)", "notes_on_the_results": {"notes": ["Its relaxation moved far from the starting structure, so its bonding may differ from the real crystal's."]}}], "GGAs with dispersion forces": [{"method": "BEEF-vdW", "program": "VASP 6.6.1", "values": {"volume": 32.73, "a": 8.151, "c": 4.55}, "minus_measured": {"volume": 1.74, "a": 0.186, "c": 0.038}, "volume_above_measured_percent": 5.6}, {"method": "optB86b-vdW", "program": "VASP 6.6.1", "values": {"volume": 30.63, "a": 7.926, "c": 4.504}, "minus_measured": {"volume": -0.36, "a": -0.039, "c": -0.008}, "volume_above_measured_percent": -1.1}, {"method": "optB88-vdW", "program": "VASP 6.6.1", "values": {"volume": 31.15, "a": 7.968, "c": 4.532}, "minus_measured": {"volume": 0.16, "a": 0.003, "c": 0.02}, "volume_above_measured_percent": 0.5}, {"method": "PBE+D3", "program": "our DFT code", "values": {"volume": 30.62, "a": 7.931, "c": 4.496}, "minus_measured": {"volume": -0.37, "a": -0.034, "c": -0.016}, "volume_above_measured_percent": -1.2, "vCPU_hours": 0.057, "longest_run": "Our DFT code, PBE+D3 single point (8 atoms, 45 k-points, spin-polarised): 20 s on 4 vCPUs (Intel Xeon)"}, {"method": "rev-vdW-DF2", "program": "VASP 6.6.1", "values": {"volume": 30.74, "a": 7.94, "c": 4.504}, "minus_measured": {"volume": -0.25, "a": -0.025, "c": -0.008}, "volume_above_measured_percent": -0.8}, {"method": "revPBE+D3", "program": "our DFT code", "values": {"volume": 30.39, "a": 7.892, "c": 4.506}, "minus_measured": {"volume": -0.6, "a": -0.073, "c": -0.006}, "volume_above_measured_percent": -1.9, "vCPU_hours": 0.039, "longest_run": "Our DFT code, revPBE+D3 single point with band energies (8 atoms, 45 k-points, bands at 56 k-points): 8 s on 4 vCPUs (Intel Xeon)"}, {"method": "rVV10", "program": "VASP 6.6.1", "values": {"volume": 31.74, "a": 8.013, "c": 4.566}, "minus_measured": {"volume": 0.75, "a": 0.048, "c": 0.054}, "volume_above_measured_percent": 2.4}, {"method": "vdW-DF-cx", "program": "VASP 6.6.1", "values": {"volume": 30.25, "a": 7.898, "c": 4.48}, "minus_measured": {"volume": -0.74, "a": -0.067, "c": -0.032}, "volume_above_measured_percent": -2.4}, {"method": "vdW-DF2", "program": "VASP 6.6.1", "values": {"volume": 34.06, "a": 8.239, "c": 4.635}, "minus_measured": {"volume": 3.07, "a": 0.274, "c": 0.123}, "volume_above_measured_percent": 9.9}, {"method": "vdW-DF3-opt2", "program": "VASP 6.6.1", "values": {"volume": 30.48, "a": 7.912, "c": 4.498}, "minus_measured": {"volume": -0.51, "a": -0.053, "c": -0.014}, "volume_above_measured_percent": -1.6}], "meta-GGAs": [{"method": "LAK", "program": "VASP 6.6.1", "values": {"volume": 32.78, "a": 8.13, "c": 4.582}, "minus_measured": {"volume": 1.79, "a": 0.165, "c": 0.07}, "volume_above_measured_percent": 5.8}, {"method": "MS2", "program": "VASP 6.6.1", "values": {"volume": 31.41, "a": 8.026, "c": 4.504}, "minus_measured": {"volume": 0.42, "a": 0.061, "c": -0.008}, "volume_above_measured_percent": 1.4}, {"method": "revTPSS", "program": "VASP 6.6.1", "values": {"volume": 31.53, "a": 8.043, "c": 4.502}, "minus_measured": {"volume": 0.54, "a": 0.078, "c": -0.01}, "volume_above_measured_percent": 1.8}, {"method": "r²SCAN", "program": "our DFT code", "values": {"volume": 31.84, "a": 8.075, "c": 4.511}, "minus_measured": {"volume": 0.85, "a": 0.11, "c": -0.001}, "volume_above_measured_percent": 2.8, "vCPU_hours": 0.058, "longest_run": "Our DFT code, r²SCAN single point with band energies (8 atoms, 45 k-points, bands at 57 k-points): 14 s on 4 vCPUs (Intel Xeon)"}, {"method": "r²SCAN", "program": "VASP 6.6.1", "values": {"volume": 31.8, "a": 8.072, "c": 4.508}, "minus_measured": {"volume": 0.81, "a": 0.107, "c": -0.004}, "volume_above_measured_percent": 2.6}, {"method": "r²SCAN", "program": "ABINIT 10.8.3", "values": {"volume": 31.89, "a": 8.08, "c": 4.512}, "minus_measured": {"volume": 0.9, "a": 0.115, "c": 0.0}, "volume_above_measured_percent": 2.9}, {"method": "r²SCAN+D3", "program": "our DFT code", "values": {"volume": 31.08, "a": 7.976, "c": 4.513}, "minus_measured": {"volume": 0.09, "a": 0.011, "c": 0.001}, "volume_above_measured_percent": 0.3, "vCPU_hours": 0.044, "longest_run": "Our DFT code, r²SCAN+D3 single point with band energies (8 atoms, 45 k-points, bands at 57 k-points): 10 s on 4 vCPUs (Intel Xeon)"}, {"method": "r²SCAN+D4", "program": "our DFT code", "values": {"volume": 31.33, "a": 8.008, "c": 4.512}, "minus_measured": {"volume": 0.34, "a": 0.043, "c": 0.0}, "volume_above_measured_percent": 1.1, "vCPU_hours": 0.069, "longest_run": "Our DFT code, r²SCAN+D4 relaxation (8 atoms, 45 k-points, 5 steps): 27 s on 4 vCPUs (Intel Xeon)"}, {"method": "r²SCAN+rVV10", "program": "our DFT code", "values": {"volume": 30.96, "a": 7.964, "c": 4.509}, "minus_measured": {"volume": -0.03, "a": -0.001, "c": -0.003}, "volume_above_measured_percent": -0.1, "vCPU_hours": 0.07, "longest_run": "Our DFT code, r²SCAN+rVV10 relaxation (8 atoms, 45 k-points, 5 steps): 17 s on 4 vCPUs (Intel Xeon)"}, {"method": "SCAN", "program": "VASP 6.6.1", "values": {"volume": 31.56, "a": 8.041, "c": 4.51}, "minus_measured": {"volume": 0.57, "a": 0.076, "c": -0.002}, "volume_above_measured_percent": 1.9}], "hybrid functionals": [{"method": "B3LYP", "program": "our DFT code", "values": {"volume": 33.87, "a": 8.312, "c": 4.528}, "minus_measured": {"volume": 2.88, "a": 0.347, "c": 0.016}, "volume_above_measured_percent": 9.3, "vCPU_hours": 0.37, "longest_run": "Our DFT code, r²SCAN single point with band energies (8 atoms, 45 k-points, bands at 57 k-points): 38 s on 4 vCPUs (Intel Xeon)"}, {"method": "HSE06", "program": "our DFT code", "values": {"volume": 31.74, "a": 8.071, "c": 4.501}, "minus_measured": {"volume": 0.75, "a": 0.106, "c": -0.011}, "volume_above_measured_percent": 2.4, "vCPU_hours": 0.21, "longest_run": "Our DFT code, r²SCAN single point with band energies (8 atoms, 45 k-points, bands at 57 k-points): 22 s on 4 vCPUs (Intel Xeon)"}, {"method": "HSE06", "program": "VASP 6.6.1", "values": {"volume": 31.74, "a": 8.08, "c": 4.492}, "minus_measured": {"volume": 0.75, "a": 0.115, "c": -0.02}, "volume_above_measured_percent": 2.4}, {"method": "HSE06+D3", "program": "our DFT code", "values": {"volume": 29.77, "a": 7.831, "c": 4.484}, "minus_measured": {"volume": -1.22, "a": -0.134, "c": -0.028}, "volume_above_measured_percent": -3.9, "vCPU_hours": 0.2, "longest_run": "Our DFT code, r²SCAN+rVV10 relaxation (8 atoms, 45 k-points, 5 steps): 17 s on 4 vCPUs (Intel Xeon)"}, {"method": "HSEsol", "program": "our DFT code", "values": {"volume": 30.5, "a": 7.954, "c": 4.453}, "minus_measured": {"volume": -0.49, "a": -0.011, "c": -0.059}, "volume_above_measured_percent": -1.6, "vCPU_hours": 0.63, "longest_run": "Our DFT code, HSEsol relaxation (8 atoms, 16 k-points, 5 steps): 79 s on 16 vCPUs (AMD EPYC)"}, {"method": "PBE0", "program": "our DFT code", "values": {"volume": 31.73, "a": 8.07, "c": 4.501}, "minus_measured": {"volume": 0.74, "a": 0.105, "c": -0.011}, "volume_above_measured_percent": 2.4, "vCPU_hours": 0.24, "longest_run": "Our DFT code, PBE0 single point with band energies (8 atoms, 36 k-points, bands at 2 k-points): 29 s on 16 vCPUs (AMD EPYC)"}, {"method": "r²SCAN0", "program": "our DFT code", "values": {"volume": 31.67, "a": 8.059, "c": 4.505}, "minus_measured": {"volume": 0.68, "a": 0.094, "c": -0.007}, "volume_above_measured_percent": 2.2, "vCPU_hours": 0.16, "longest_run": "Our DFT code, r²SCAN single point with band energies (8 atoms, 45 k-points, bands at 57 k-points): 20 s on 4 vCPUs (AMD EPYC 7R43)"}, {"method": "r²SCANh", "program": "our DFT code", "values": {"volume": 31.78, "a": 8.069, "c": 4.508}, "minus_measured": {"volume": 0.79, "a": 0.104, "c": -0.004}, "volume_above_measured_percent": 2.6, "vCPU_hours": 0.19, "longest_run": "Our DFT code, r²SCANh relaxation (8 atoms, 16 k-points, 3 steps): 16 s on 16 vCPUs (AMD EPYC)"}]}, "without_a_value": [{"methods": ["r²SCAN-L in VASP"], "why": "Our set-up doesn't run it."}, {"methods": ["OFR2 in VASP"], "why": "Our set-up doesn't run it."}]}